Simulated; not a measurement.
{"formula": "Mg3Al2Si3O12", "space_group": "Ia-3d", "property": "permittivity and refractive index", "units": {}, "notes": ["An index that is measured with visible or near-infrared light lies above its long-wavelength limit, and the more so the nearer the light is to the gap.", "The starting structure is a measured one from the Crystallography Open Database, with 80 atoms in the primitive cell.", "A method without structure_from relaxed the crystal itself. Its time sums all of its runs on this crystal, with any search of magnetic orders. A method with structure_from starts from that ground state, whose runs its time leaves out, and so does one with relaxed_again_from, which then relaxes the crystal by its own method. Runs on elements and free atoms, which many crystals share, are mostly left out too. Machines differ, so like runs' times can differ severalfold. K-points are counted before symmetry."], "notes_on_several_methods": [{"methods": ["B3LYP, of the electrons alone, at long wavelengths", "HSE06+D3, of the electrons alone, at long wavelengths", "HSE06, of the electrons alone, at long wavelengths", "HSEsol, of the electrons alone, at long wavelengths", "PBE0, of the electrons alone, at long wavelengths", "r²SCAN0, of the electrons alone, at long wavelengths", "r²SCANh, of the electrons alone, at long wavelengths"], "note": "The force constants come from a coarser k-mesh than usual, and are corrected by the change that r²SCAN shows between the two."}], "measured": [{"quantity": "refractive index", "value": 1.714, "conditions": "for sodium light, at 298 K, by matching an immersion liquid, on synthetic crystals", "source": "Skinner, 1956"}], "calculated": {"the local density approximation": [{"method": "LDA, of the electrons alone, at long wavelengths", "program": "our DFT code", "structure_from": "LDA", "calculation": "the dielectric response", "qualified_as": {"refractive index": "not at the measured wavelength"}, "values": {"refractive index": 1.76}, "vCPU_hours": 0.55, "longest_run": "Our DFT code, LDA DFPT Γ-point phonons, permittivity and Born charges with their ground state (80 atoms, 3×3×3 k-mesh, 3×3×3 k-mesh for the density and further k-points of its own for the field's response): 2.0 min on 16 vCPUs (AMD EPYC)"}], "GGAs": [{"method": "BLYP, of the electrons alone, at long wavelengths", "program": "our DFT code", "structure_from": "BLYP", "calculation": "the dielectric response", "qualified_as": {"refractive index": "not at the measured wavelength"}, "values": {"refractive index": 1.74}, "vCPU_hours": 0.8, "longest_run": "Our DFT code, BLYP DFPT Γ-point phonons, permittivity and Born charges with their ground state (80 atoms, 3×3×3 k-mesh, 3×3×3 k-mesh for the density and further k-points of its own for the field's response): 3.0 min on 16 vCPUs (AMD EPYC)"}, {"method": "PBE, of the electrons alone, at long wavelengths", "program": "our DFT code", "structure_from": "PBE", "calculation": "the dielectric response", "qualified_as": {"refractive index": "not at the measured wavelength"}, "values": {"refractive index": 1.76}, "vCPU_hours": 3.8, "longest_run": "Our DFT code, PBE DFPT Γ-point phonons, permittivity and Born charges with their ground state (80 atoms, 3×3×3 k-mesh): 14 min on 16 vCPUs (AMD EPYC)"}, {"method": "PBEsol, of the electrons alone, at long wavelengths", "program": "our DFT code", "structure_from": "PBEsol", "calculation": "the dielectric response", "qualified_as": {"refractive index": "not at the measured wavelength"}, "values": {"refractive index": 1.77}, "vCPU_hours": 0.67, "longest_run": "Our DFT code, PBEsol DFPT Γ-point phonons, permittivity and Born charges with their ground state (80 atoms, 3×3×3 k-mesh, 3×3×3 k-mesh for the density and further k-points of its own for the field's response): 2.5 min on 16 vCPUs (AMD EPYC)"}, {"method": "revPBE, of the electrons alone, at long wavelengths", "program": "our DFT code", "structure_from": "revPBE", "calculation": "the dielectric response", "qualified_as": {"refractive index": "not at the measured wavelength"}, "values": {"refractive index": 1.76}, "vCPU_hours": 0.67, "longest_run": "Our DFT code, revPBE DFPT Γ-point phonons, permittivity and Born charges with their ground state (80 atoms, 3×3×3 k-mesh, 3×3×3 k-mesh for the density and further k-points of its own for the field's response): 2.5 min on 16 vCPUs (AMD EPYC)"}, {"method": "RPBE, of the electrons alone, at long wavelengths", "program": "our DFT code", "structure_from": "RPBE", "calculation": "the dielectric response", "qualified_as": {"refractive index": "not at the measured wavelength"}, "values": {"refractive index": 1.76}, "vCPU_hours": 2.0, "longest_run": "Our DFT code, RPBE DFPT Γ-point phonons, permittivity and Born charges with their ground state (80 atoms, 3×3×3 k-mesh, 3×3×3 k-mesh for the density and further k-points of its own for the field's response): 7.4 min on 16 vCPUs (Intel Xeon)"}], "GGAs with dispersion forces": [{"method": "PBE+D3, of the electrons alone, at long wavelengths", "program": "our DFT code", "structure_from": "PBE+D3", "calculation": "the dielectric response", "qualified_as": {"refractive index": "not at the measured wavelength"}, "values": {"refractive index": 1.76}, "vCPU_hours": 7.7, "longest_run": "Our DFT code, PBE+D3 DFPT Γ-point phonons, permittivity and Born charges with their ground state (80 atoms, 3×3×3 k-mesh): 29 min on 16 vCPUs (Intel Xeon)"}, {"method": "revPBE+D3, of the electrons alone, at long wavelengths", "program": "our DFT code", "structure_from": "revPBE+D3", "calculation": "the dielectric response", "qualified_as": {"refractive index": "not at the measured wavelength"}, "values": {"refractive index": 1.75}, "vCPU_hours": 0.59, "longest_run": "Our DFT code, revPBE+D3 DFPT Γ-point phonons, permittivity and Born charges with their ground state (80 atoms, 3×3×3 k-mesh, 3×3×3 k-mesh for the density and further k-points of its own for the field's response): 2.2 min on 16 vCPUs (AMD EPYC)"}], "meta-GGAs": [{"method": "r²SCAN+D3, of the electrons alone, at long wavelengths", "program": "our DFT code", "structure_from": "r²SCAN+D3", "calculation": "the dielectric response", "qualified_as": {"refractive index": "not at the measured wavelength"}, "values": {"refractive index": 1.71}, "vCPU_hours": 0.71, "longest_run": "Our DFT code, r²SCAN+D3 DFPT Γ-point phonons, permittivity and Born charges with their ground state (80 atoms, 3×3×3 k-mesh, 3×3×3 k-mesh for the density and further k-points of its own for the field's response): 2.7 min on 16 vCPUs (AMD EPYC)"}, {"method": "r²SCAN, of the electrons alone, at long wavelengths", "program": "our DFT code", "structure_from": "r²SCAN", "calculation": "the dielectric response", "qualified_as": {"refractive index": "not at the measured wavelength"}, "values": {"refractive index": 1.71}, "vCPU_hours": 0.66, "longest_run": "Our DFT code, r²SCAN DFPT Γ-point phonons, permittivity and Born charges with their ground state (80 atoms, 3×3×3 k-mesh, 3×3×3 k-mesh for the density and further k-points of its own for the field's response): 2.5 min on 16 vCPUs (AMD EPYC)"}, {"method": "r²SCAN, of the electrons alone, at long wavelengths", "program": "VASP 6.6.1", "structure_from": "r²SCAN", "calculation": "the dielectric response", "qualified_as": {"refractive index": "not at the measured wavelength"}, "notes": ["VASP calculated the response to a field from finite fields, and the vibrations at Γ from displacements in r²SCAN, for the crystal as our DFT code relaxed it."], "values": {"refractive index": 1.7}}, {"method": "r²SCAN, of the electrons alone, at long wavelengths", "program": "our DFT code", "structure_from": "r²SCAN+rVV10", "calculation": "the dielectric response", "qualified_as": {"refractive index": "not at the measured wavelength"}, "values": {"refractive index": 1.71}, "vCPU_hours": 1.5, "longest_run": "Our DFT code, r²SCAN+rVV10 finite-difference Γ-point phonons with their ground state (80 atoms, 3×3×3 k-mesh): 5.0 min on 16 vCPUs (AMD EPYC)"}, {"method": "r²SCAN, of the electrons alone, at long wavelengths", "program": "our DFT code", "structure_from": "r²SCAN+D4", "calculation": "the dielectric response", "qualified_as": {"refractive index": "not at the measured wavelength"}, "values": {"refractive index": 1.71}, "vCPU_hours": 1.4, "longest_run": "Our DFT code, r²SCAN+D4 finite-difference Γ-point phonons with their ground state (80 atoms, 3×3×3 k-mesh): 3.9 min on 16 vCPUs (AMD EPYC)"}], "hybrid functionals": [{"method": "B3LYP, of the electrons alone, at long wavelengths", "program": "our DFT code", "structure_from": "B3LYP", "calculation": "the dielectric response", "qualified_as": {"refractive index": "not at the measured wavelength"}, "values": {"refractive index": 1.69}, "vCPU_hours": 43, "longest_run": "Our DFT code, B3LYP DFPT Γ-point phonons with their ground state (80 atoms, 2×2×2 k-mesh): 74 min on 32 vCPUs (Intel Xeon)"}, {"method": "HSE06+D3, of the electrons alone, at long wavelengths", "program": "our DFT code", "structure_from": "HSE06+D3", "calculation": "the dielectric response", "qualified_as": {"refractive index": "not at the measured wavelength"}, "values": {"refractive index": 1.7}, "vCPU_hours": 9.8, "longest_run": "Our DFT code, HSE06+D3 DFPT Γ-point phonons with their ground state (80 atoms, 2×2×2 k-mesh): 8.5 min on 32 vCPUs (Intel Xeon)"}, {"method": "HSE06, of the electrons alone, at long wavelengths", "program": "our DFT code", "structure_from": "HSE06", "calculation": "the dielectric response", "qualified_as": {"refractive index": "not at the measured wavelength"}, "values": {"refractive index": 1.7}, "vCPU_hours": 11, "longest_run": "Our DFT code, HSE06 DFPT Γ-point phonons with their ground state (80 atoms, 2×2×2 k-mesh): 9.8 min on 32 vCPUs (Intel Xeon)"}, {"method": "HSEsol, of the electrons alone, at long wavelengths", "program": "our DFT code", "structure_from": "HSEsol", "calculation": "the dielectric response", "qualified_as": {"refractive index": "not at the measured wavelength"}, "values": {"refractive index": 1.7}, "vCPU_hours": 23, "longest_run": "Our DFT code, HSEsol DFPT Γ-point phonons with their ground state (80 atoms, 2×2×2 k-mesh): 35 min on 32 vCPUs (AMD EPYC)"}, {"method": "PBE0, of the electrons alone, at long wavelengths", "program": "our DFT code", "structure_from": "PBE0", "calculation": "the dielectric response", "qualified_as": {"refractive index": "not at the measured wavelength"}, "values": {"refractive index": 1.7}, "vCPU_hours": 30, "longest_run": "Our DFT code, PBE0 DFPT Γ-point phonons with their ground state (80 atoms, 2×2×2 k-mesh): 45 min on 32 vCPUs (AMD EPYC)"}, {"method": "r²SCAN with independent particles and HSE06's gap, at 589 nm", "program": "our DFT code", "structure_from": "r²SCAN", "calculation": "an absorption spectrum", "values": {"refractive index": 1.69}, "minus_measured": {"refractive index": -0.02}, "vCPU_hours": 1.5, "longest_run": "Our DFT code, r²SCAN single point with independent-particle optics (80 atoms, 3×3×3 k-mesh, 197 empty bands): 4.5 min on 16 vCPUs (AMD EPYC)", "time_is_shared_with": ["r²SCAN with independent particles and HSE06's gap, at long wavelengths"]}, {"method": "r²SCAN with independent particles and HSE06's gap, at long wavelengths", "program": "our DFT code", "structure_from": "r²SCAN", "calculation": "an absorption spectrum", "qualified_as": {"refractive index": "not at the measured wavelength"}, "values": {"refractive index": 1.68}, "vCPU_hours": 1.5, "longest_run": "Our DFT code, r²SCAN single point with independent-particle optics (80 atoms, 3×3×3 k-mesh, 197 empty bands): 4.5 min on 16 vCPUs (AMD EPYC)", "time_is_shared_with": ["r²SCAN with independent particles and HSE06's gap, at 589 nm"]}, {"method": "r²SCAN0, of the electrons alone, at long wavelengths", "program": "our DFT code", "structure_from": "r²SCAN0", "calculation": "the dielectric response", "qualified_as": {"refractive index": "not at the measured wavelength"}, "values": {"refractive index": 1.67}, "vCPU_hours": 34, "longest_run": "Our DFT code, r²SCAN0 DFPT Γ-point phonons with their ground state (80 atoms, 2×2×2 k-mesh): 54 min on 32 vCPUs (Intel Xeon)"}, {"method": "r²SCANh, of the electrons alone, at long wavelengths", "program": "our DFT code", "structure_from": "r²SCANh", "calculation": "the dielectric response", "qualified_as": {"refractive index": "not at the measured wavelength"}, "values": {"refractive index": 1.69}, "vCPU_hours": 45, "longest_run": "Our DFT code, r²SCANh DFPT Γ-point phonons with their ground state (80 atoms, 2×2×2 k-mesh): 79 min on 32 vCPUs (AMD EPYC)"}]}}